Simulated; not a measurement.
{"formula": "Na2MoO4", "space_group": "Fd-3m", "property": "cell", "units": {"volume": "Å³ per atom", "a": "Å"}, "notes": ["The measured volume is a single paper's, mostly at room temperature, and other papers' can differ from it by 1 or 2%.", "A calculated cell leaves out zero-point and thermal expansion, unless its method names them.", "The starting structure is a measured one from the Crystallography Open Database, with 14 atoms in the primitive cell.", "The ground states with a U are in PBE+U (U = 4.38 eV on Mo).", "A method without structure_from relaxed the crystal itself. Its time sums all of its runs on this crystal, with any search of magnetic orders. A method with structure_from starts from that ground state, whose runs its time leaves out, and so does one with relaxed_again_from, which then relaxes the crystal by its own method. Runs on elements and free atoms, which many crystals share, are mostly left out too. Machines differ, so like runs' times can differ severalfold. K-points are counted before symmetry."], "measured": [{"quantity": "volume", "value": 13.5, "conditions": "at 298 K", "source": "Fortes, Acta Crystallographica E, 2015; COD 2240655"}, {"quantity": "a", "value": 9.109, "conditions": "at 298 K", "source": "Fortes, Acta Crystallographica E, 2015; COD 2240655"}], "calculated": {"learned potentials": [{"method": "PET-MAD (a learned potential that was trained on r²SCAN), at its own relaxed structure and not DFT's", "program": "UPET 0.3.1; MACE 0.3.16; ASE 3.30", "calculation": "a look by learned potentials", "values": {"volume": 13.25}, "minus_measured": {"volume": -0.25}, "vCPU_hours": 0.55, "longest_run": "The learned potentials MACE-MPA-0, PET-MAD, PET-OMat and PET-OMATPES, relaxation in each (44 atoms): 87 s on 4 vCPUs (AMD EPYC)", "time_is_shared_with": ["PET-OMATPES"]}, {"method": "PET-OMATPES (a learned potential that was trained on r²SCAN), at its own relaxed structure and not DFT's", "program": "UPET 0.3.1; MACE 0.3.16; ASE 3.30", "calculation": "a look by learned potentials", "values": {"volume": 13.19}, "minus_measured": {"volume": -0.31}, "vCPU_hours": 0.55, "longest_run": "The learned potentials MACE-MPA-0, PET-MAD, PET-OMat and PET-OMATPES, relaxation in each (44 atoms): 87 s on 4 vCPUs (AMD EPYC)", "time_is_shared_with": ["PET-MAD"]}], "the local density approximation": [{"method": "LDA", "program": "our DFT code", "values": {"volume": 12.62, "a": 8.908}, "minus_measured": {"volume": -0.88, "a": -0.201}, "volume_above_measured_percent": -6.5, "vCPU_hours": 0.02, "longest_run": "Our DFT code, LDA relaxation (14 atoms, 4×4×4 k-mesh, 5 steps): 5 s on 4 vCPUs (AMD EPYC)"}], "GGAs": [{"method": "AM05", "program": "VASP 6.6.1", "values": {"volume": 13.76, "a": 9.168}, "minus_measured": {"volume": 0.26, "a": 0.059}, "volume_above_measured_percent": 2.0}, {"method": "BLYP", "program": "our DFT code", "values": {"volume": 14.31, "a": 9.289}, "minus_measured": {"volume": 0.81, "a": 0.18}, "volume_above_measured_percent": 6.0, "vCPU_hours": 0.022, "longest_run": "Our DFT code, BLYP relaxation (14 atoms, 4×4×4 k-mesh, 7 steps): 8 s on 4 vCPUs (AMD EPYC)"}, {"method": "PBE", "program": "VASP 6.6.1", "values": {"volume": 14.0, "a": 9.221}, "minus_measured": {"volume": 0.5, "a": 0.112}, "volume_above_measured_percent": 3.7}, {"method": "PBE", "program": "our DFT code", "values": {"volume": 13.99, "a": 9.218}, "minus_measured": {"volume": 0.49, "a": 0.109}, "volume_above_measured_percent": 3.6, "vCPU_hours": 0.021, "longest_run": "Our DFT code, PBE relaxation (14 atoms, 4×4×4 k-mesh, 6 steps): 5 s on 4 vCPUs (AMD EPYC)"}, {"method": "PBEsol", "program": "our DFT code", "values": {"volume": 13.4, "a": 9.087}, "minus_measured": {"volume": -0.1, "a": -0.022}, "volume_above_measured_percent": -0.7, "vCPU_hours": 0.02, "longest_run": "Our DFT code, PBEsol single point (14 atoms, 4×4×4 k-mesh, spin-polarised): 4 s on 4 vCPUs (AMD EPYC)"}, {"method": "PBEsol", "program": "VASP 6.6.1", "values": {"volume": 13.43, "a": 9.095}, "minus_measured": {"volume": -0.07, "a": -0.014}, "volume_above_measured_percent": -0.5}, {"method": "revPBE", "program": "our DFT code", "values": {"volume": 14.69, "a": 9.37}, "minus_measured": {"volume": 1.19, "a": 0.261}, "volume_above_measured_percent": 8.8, "vCPU_hours": 0.023, "longest_run": "Our DFT code, revPBE relaxation (14 atoms, 4×4×4 k-mesh, 8 steps): 9 s on 4 vCPUs (AMD EPYC)"}, {"method": "RPBE", "program": "our DFT code", "values": {"volume": 14.83, "a": 9.399}, "minus_measured": {"volume": 1.33, "a": 0.29}, "volume_above_measured_percent": 9.9, "vCPU_hours": 0.036, "longest_run": "Our DFT code, RPBE relaxation (14 atoms, 4×4×4 k-mesh, 8 steps): 19 s on 4 vCPUs (Intel Xeon)"}], "GGAs with dispersion forces": [{"method": "BEEF-vdW", "program": "VASP 6.6.1", "values": {"volume": 14.13, "a": 9.249}, "minus_measured": {"volume": 0.63, "a": 0.14}, "volume_above_measured_percent": 4.7}, {"method": "optB86b-vdW", "program": "VASP 6.6.1", "values": {"volume": 13.49, "a": 9.109}, "minus_measured": {"volume": -0.01, "a": 0.0}, "volume_above_measured_percent": 0.0}, {"method": "optB88-vdW", "program": "VASP 6.6.1", "values": {"volume": 13.5, "a": 9.11}, "minus_measured": {"volume": 0.0, "a": 0.001}, "volume_above_measured_percent": 0.0}, {"method": "PBE+D3", "program": "our DFT code", "values": {"volume": 13.43, "a": 9.094}, "minus_measured": {"volume": -0.07, "a": -0.015}, "volume_above_measured_percent": -0.5, "vCPU_hours": 0.018, "longest_run": "Our DFT code, PBE+D3 relaxation (14 atoms, 4×4×4 k-mesh, 4 steps): 4 s on 4 vCPUs (AMD EPYC)"}, {"method": "rev-vdW-DF2", "program": "VASP 6.6.1", "values": {"volume": 13.54, "a": 9.118}, "minus_measured": {"volume": 0.04, "a": 0.009}, "volume_above_measured_percent": 0.3}, {"method": "revPBE+D3", "program": "our DFT code", "values": {"volume": 13.54, "a": 9.119}, "minus_measured": {"volume": 0.04, "a": 0.01}, "volume_above_measured_percent": 0.3, "vCPU_hours": 0.02, "longest_run": "Our DFT code, revPBE+D3 single point with band energies (14 atoms, 4×4×4 k-mesh, bands at 33 k-points): 6 s on 4 vCPUs (Intel Xeon)"}, {"method": "rVV10", "program": "VASP 6.6.1", "values": {"volume": 13.54, "a": 9.12}, "minus_measured": {"volume": 0.04, "a": 0.011}, "volume_above_measured_percent": 0.3}, {"method": "vdW-DF-cx", "program": "VASP 6.6.1", "values": {"volume": 13.66, "a": 9.146}, "minus_measured": {"volume": 0.16, "a": 0.037}, "volume_above_measured_percent": 1.2}, {"method": "vdW-DF2", "program": "VASP 6.6.1", "values": {"volume": 14.04, "a": 9.229}, "minus_measured": {"volume": 0.54, "a": 0.12}, "volume_above_measured_percent": 4.0}, {"method": "vdW-DF3-opt2", "program": "VASP 6.6.1", "values": {"volume": 13.4, "a": 9.087}, "minus_measured": {"volume": -0.1, "a": -0.022}, "volume_above_measured_percent": -0.7}], "meta-GGAs": [{"method": "LAK", "program": "VASP 6.6.1", "values": {"volume": 13.13, "a": 9.027}, "minus_measured": {"volume": -0.37, "a": -0.082}, "volume_above_measured_percent": -2.7}, {"method": "MS2", "program": "VASP 6.6.1", "values": {"volume": 13.29, "a": 9.063}, "minus_measured": {"volume": -0.21, "a": -0.046}, "volume_above_measured_percent": -1.5}, {"method": "revTPSS", "program": "VASP 6.6.1", "values": {"volume": 13.67, "a": 9.149}, "minus_measured": {"volume": 0.17, "a": 0.04}, "volume_above_measured_percent": 1.3}, {"method": "r²SCAN", "program": "our DFT code", "values": {"volume": 13.31, "a": 9.067}, "minus_measured": {"volume": -0.19, "a": -0.042}, "volume_above_measured_percent": -1.4, "vCPU_hours": 0.043, "longest_run": "Our DFT code, r²SCAN single point (14 atoms, 4×4×4 k-mesh, spin-polarised): 16 s on 4 vCPUs (Intel Xeon)"}, {"method": "r²SCAN", "program": "VASP 6.6.1", "values": {"volume": 13.23, "a": 9.049}, "minus_measured": {"volume": -0.27, "a": -0.06}, "volume_above_measured_percent": -2.0}, {"method": "r²SCAN", "program": "ABINIT 10.8.3", "values": {"volume": 13.41, "a": 9.09}, "minus_measured": {"volume": -0.09, "a": -0.019}, "volume_above_measured_percent": -0.6}, {"method": "r²SCAN+D3", "program": "our DFT code", "values": {"volume": 13.07, "a": 9.012}, "minus_measured": {"volume": -0.43, "a": -0.097}, "volume_above_measured_percent": -3.2, "vCPU_hours": 0.037, "longest_run": "Our DFT code, r²SCAN+D3 single point (14 atoms, 4×4×4 k-mesh, spin-polarised): 14 s on 4 vCPUs (Intel Xeon)"}, {"method": "r²SCAN+D4", "program": "our DFT code", "values": {"volume": 13.17, "a": 9.036}, "minus_measured": {"volume": -0.33, "a": -0.073}, "volume_above_measured_percent": -2.4, "vCPU_hours": 0.034, "longest_run": "Our DFT code, r²SCAN+D4 relaxation (14 atoms, 4×4×4 k-mesh, 4 steps): 13 s on 4 vCPUs (Intel Xeon)"}, {"method": "r²SCAN+rVV10", "program": "our DFT code", "values": {"volume": 13.09, "a": 9.016}, "minus_measured": {"volume": -0.41, "a": -0.093}, "volume_above_measured_percent": -3.0, "vCPU_hours": 0.027, "longest_run": "Our DFT code, r²SCAN+rVV10 relaxation (14 atoms, 4×4×4 k-mesh, 6 steps): 6 s on 4 vCPUs (AMD EPYC)"}, {"method": "SCAN", "program": "VASP 6.6.1", "values": {"volume": 13.07, "a": 9.012}, "minus_measured": {"volume": -0.43, "a": -0.097}, "volume_above_measured_percent": -3.2}], "functionals with a Hubbard U": [{"method": "PBE+U", "program": "our DFT code", "values": {"volume": 14.01, "a": 9.222}, "minus_measured": {"volume": 0.51, "a": 0.113}, "volume_above_measured_percent": 3.8, "vCPU_hours": 0.03, "longest_run": "Our DFT code, PBE+U single point with band energies (14 atoms, 6×6×6 k-mesh, bands at 33 k-points): 9 s on 4 vCPUs (Intel Xeon)"}], "hybrid functionals": [{"method": "B3LYP", "program": "our DFT code", "values": {"volume": 13.77, "a": 9.171}, "minus_measured": {"volume": 0.27, "a": 0.062}, "volume_above_measured_percent": 2.1, "vCPU_hours": 0.29, "longest_run": "Our DFT code, B3LYP relaxation (14 atoms, 16 k-points, 4 steps): 32 s on 16 vCPUs (AMD EPYC)"}, {"method": "HSE06", "program": "our DFT code", "values": {"volume": 13.54, "a": 9.119}, "minus_measured": {"volume": 0.04, "a": 0.01}, "volume_above_measured_percent": 0.3, "vCPU_hours": 0.22, "longest_run": "Our DFT code, HSE06 relaxation (14 atoms, 16 k-points, 5 steps): 24 s on 16 vCPUs (Intel Xeon)"}, {"method": "HSE06", "program": "VASP 6.6.1", "values": {"volume": 13.6, "a": 9.131}, "minus_measured": {"volume": 0.1, "a": 0.022}, "volume_above_measured_percent": 0.7}, {"method": "HSE06+D3", "program": "our DFT code", "values": {"volume": 12.94, "a": 8.981}, "minus_measured": {"volume": -0.56, "a": -0.128}, "volume_above_measured_percent": -4.2, "vCPU_hours": 0.29, "longest_run": "Our DFT code, HSE06+D3 relaxation (14 atoms, 16 k-points, 4 steps): 27 s on 16 vCPUs (AMD EPYC)"}, {"method": "HSEsol", "program": "our DFT code", "values": {"volume": 13.13, "a": 9.027}, "minus_measured": {"volume": -0.37, "a": -0.082}, "volume_above_measured_percent": -2.7, "vCPU_hours": 0.22, "longest_run": "Our DFT code, HSEsol single point with band energies (14 atoms, 3×3×3 k-mesh, bands at 4 k-points): 21 s on 16 vCPUs (AMD EPYC)"}, {"method": "PBE0", "program": "our DFT code", "values": {"volume": 13.52, "a": 9.115}, "minus_measured": {"volume": 0.02, "a": 0.006}, "volume_above_measured_percent": 0.2, "vCPU_hours": 0.17, "longest_run": "Our DFT code, PBE0 single point with band energies (14 atoms, 3×3×3 k-mesh, bands at 1 k-point): 18 s on 16 vCPUs (AMD EPYC)"}, {"method": "r²SCAN0", "program": "our DFT code", "values": {"volume": 13.12, "a": 9.023}, "minus_measured": {"volume": -0.38, "a": -0.086}, "volume_above_measured_percent": -2.8, "vCPU_hours": 0.22, "longest_run": "Our DFT code, r²SCAN0 relaxation (14 atoms, 16 k-points, 4 steps): 25 s on 16 vCPUs (Intel Xeon)"}, {"method": "r²SCANh", "program": "our DFT code", "values": {"volume": 13.23, "a": 9.049}, "minus_measured": {"volume": -0.27, "a": -0.06}, "volume_above_measured_percent": -2.0, "vCPU_hours": 0.21, "longest_run": "Our DFT code, r²SCANh relaxation (14 atoms, 16 k-points, 4 steps): 21 s on 16 vCPUs (Intel Xeon)"}]}, "without_a_value": [{"methods": ["r²SCAN-L in VASP"], "why": "Our set-up doesn't run it."}, {"methods": ["OFR2 in VASP"], "why": "Our set-up doesn't run it."}]}